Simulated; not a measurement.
{"formula": "NdScO3", "space_group": "Pnma", "property": "permittivity and refractive index", "units": {}, "notes": ["A static permittivity can change greatly with temperature where a phonon is soft.", "The starting structure is a measured one from the Crystallography Open Database, with 20 atoms in the primitive cell.", "Our PAW files hold the 4f electrons of Nd in the core, as those of a trivalent ion, so its 4f moments and levels are left out unless a method treats that shell by name.", "A method without structure_from relaxed the crystal itself. Its time sums all of its runs on this crystal, with any search of magnetic orders. A method with structure_from starts from that ground state, whose runs its time leaves out, and so does one with relaxed_again_from, which then relaxes the crystal by its own method. Runs on elements and free atoms, which many crystals share, are mostly left out too. Machines differ, so like runs' times can differ severalfold. K-points are counted before symmetry."], "notes_on_several_methods": [{"methods": ["B3LYP", "HSE06", "HSE06+D3", "HSEsol", "PBE0", "r²SCAN0", "r²SCANh"], "note": "The force constants come from a coarser k-mesh than usual, and are corrected by the change that r²SCAN shows between the two."}], "caution": "Some of these results are doubtful; see the notes after them.", "measured": [{"quantity": "static permittivity", "value": 24.6, "conditions": "a mean over directions, at room temperature, by capacitance measurement, on a single crystal", "source": "Coh et al., arXiv:1005.2767, 2010"}, {"quantity": "static permittivity along a", "value": 21.5, "conditions": "along a, at room temperature, by capacitance measurement, on a single crystal", "source": "Coh et al., arXiv:1005.2767, 2010", "remark": "In this crystal's measurements, a, b and c should be those of about 5.78, 8.01 and 5.58 Å. They haven't been renamed to suit the calculated cell, which may name its axes otherwise, as may the papers."}, {"quantity": "static permittivity along b", "value": 26.9, "conditions": "along b, at room temperature, by capacitance measurement, on a single crystal", "source": "Coh et al., arXiv:1005.2767, 2010", "remark": "In this crystal's measurements, a, b and c should be those of about 5.78, 8.01 and 5.58 Å. They haven't been renamed to suit the calculated cell, which may name its axes otherwise, as may the papers."}, {"quantity": "static permittivity along c", "value": 25.5, "conditions": "along c, at room temperature, by capacitance measurement, on a single crystal", "source": "Coh et al., arXiv:1005.2767, 2010", "remark": "In this crystal's measurements, a, b and c should be those of about 5.78, 8.01 and 5.58 Å. They haven't been renamed to suit the calculated cell, which may name its axes otherwise, as may the papers."}], "calculated": {"the local density approximation": [{"method": "LDA", "program": "our DFT code", "structure_from": "LDA", "calculation": "the dielectric response", "values": {"static permittivity": 23.5, "static permittivity along a": 21.7, "static permittivity along b": 23.4, "static permittivity along c": 25.5}, "details": {"static permittivity": "a mean over directions, with 21.7 along a, 23.4 along b and 25.5 along c of the calculated Pnma cell"}, "minus_measured": {"static permittivity": -1.1, "static permittivity along a": 0.2, "static permittivity along b": -3.5, "static permittivity along c": 0.0}, "vCPU_hours": 0.48, "longest_run": "Our DFT code, LDA DFPT Γ-point phonons, permittivity and Born charges with their ground state (20 atoms, 36 k-points, 144-point k-mesh for the field's response in a reduced basis): 1.8 min on 16 vCPUs (AMD EPYC)"}], "GGAs": [{"method": "BLYP", "program": "our DFT code", "structure_from": "BLYP", "calculation": "the dielectric response", "values": {"static permittivity": 29.2, "static permittivity along a": 26.4, "static permittivity along b": 30.4, "static permittivity along c": 30.8}, "details": {"static permittivity": "a mean over directions, with 26.4 along a, 30.4 along b and 30.8 along c of the calculated Pnma cell"}, "minus_measured": {"static permittivity": 4.6, "static permittivity along a": 4.9, "static permittivity along b": 3.5, "static permittivity along c": 5.3}, "vCPU_hours": 0.37, "longest_run": "Our DFT code, BLYP DFPT Γ-point phonons, permittivity and Born charges with their ground state (20 atoms, 36 k-points, 144-point k-mesh for the field's response in a reduced basis): 84 s on 16 vCPUs (AMD EPYC)"}, {"method": "PBE", "program": "our DFT code", "structure_from": "PBE", "calculation": "the dielectric response", "values": {"static permittivity": 27.5, "static permittivity along a": 25.2, "static permittivity along b": 28.0, "static permittivity along c": 29.4}, "details": {"static permittivity": "a mean over directions, with 25.2 along a, 28 along b and 29.4 along c of the calculated Pnma cell"}, "minus_measured": {"static permittivity": 2.9, "static permittivity along a": 3.7, "static permittivity along b": 1.1, "static permittivity along c": 3.9}, "vCPU_hours": 0.99, "longest_run": "Our DFT code, PBE DFPT Γ-point phonons, permittivity and Born charges with their ground state (20 atoms, 36 k-points, 144-point k-mesh for the field's response in a reduced basis): 3.7 min on 16 vCPUs (Intel Xeon)"}, {"method": "PBEsol", "program": "our DFT code", "structure_from": "PBEsol", "calculation": "the dielectric response", "values": {"static permittivity": 24.9, "static permittivity along a": 23.0, "static permittivity along b": 25.0, "static permittivity along c": 26.9}, "details": {"static permittivity": "a mean over directions, with 23 along a, 25 along b and 26.9 along c of the calculated Pnma cell"}, "minus_measured": {"static permittivity": 0.3, "static permittivity along a": 1.5, "static permittivity along b": -1.9, "static permittivity along c": 1.4}, "vCPU_hours": 0.86, "longest_run": "Our DFT code, PBEsol DFPT Γ-point phonons, permittivity and Born charges with their ground state (20 atoms, 36 k-points, 144-point k-mesh for the field's response in a reduced basis): 3.2 min on 16 vCPUs (Intel Xeon)"}, {"method": "revPBE", "program": "our DFT code", "structure_from": "revPBE", "calculation": "the dielectric response", "values": {"static permittivity": 29.7, "static permittivity along a": 27.0, "static permittivity along b": 30.4, "static permittivity along c": 31.6}, "details": {"static permittivity": "a mean over directions, with 27 along a, 30.4 along b and 31.6 along c of the calculated Pnma cell"}, "minus_measured": {"static permittivity": 5.1, "static permittivity along a": 5.5, "static permittivity along b": 3.5, "static permittivity along c": 6.1}, "vCPU_hours": 0.7, "longest_run": "Our DFT code, revPBE DFPT Γ-point phonons, permittivity and Born charges with their ground state (20 atoms, 36 k-points, 144-point k-mesh for the field's response in a reduced basis): 2.6 min on 16 vCPUs (Intel Xeon)"}, {"method": "RPBE", "program": "our DFT code", "structure_from": "RPBE", "calculation": "the dielectric response", "values": {"static permittivity": 30.4, "static permittivity along a": 27.7, "static permittivity along b": 31.3, "static permittivity along c": 32.3}, "details": {"static permittivity": "a mean over directions, with 27.7 along a, 31.3 along b and 32.3 along c of the calculated Pnma cell"}, "minus_measured": {"static permittivity": 5.8, "static permittivity along a": 6.2, "static permittivity along b": 4.4, "static permittivity along c": 6.8}, "vCPU_hours": 0.41, "longest_run": "Our DFT code, RPBE DFPT Γ-point phonons, permittivity and Born charges with their ground state (20 atoms, 36 k-points, 144-point k-mesh for the field's response in a reduced basis): 93 s on 16 vCPUs (AMD EPYC)"}], "GGAs with dispersion forces": [{"method": "PBE+D3", "program": "our DFT code", "structure_from": "PBE+D3", "calculation": "the dielectric response", "values": {"static permittivity": 25.5, "static permittivity along a": 23.6, "static permittivity along b": 25.7, "static permittivity along c": 27.3}, "details": {"static permittivity": "a mean over directions, with 23.6 along a, 25.7 along b and 27.3 along c of the calculated Pnma cell"}, "minus_measured": {"static permittivity": 0.9, "static permittivity along a": 2.1, "static permittivity along b": -1.2, "static permittivity along c": 1.8}, "vCPU_hours": 0.48, "longest_run": "Our DFT code, PBE+D3 DFPT Γ-point phonons, permittivity and Born charges with their ground state (20 atoms, 36 k-points, 144-point k-mesh for the field's response in a reduced basis): 1.8 min on 16 vCPUs (AMD EPYC)"}, {"method": "revPBE+D3", "program": "our DFT code", "structure_from": "revPBE+D3", "calculation": "the dielectric response", "values": {"static permittivity": 25.5, "static permittivity along a": 23.6, "static permittivity along b": 25.6, "static permittivity along c": 27.3}, "details": {"static permittivity": "a mean over directions, with 23.6 along a, 25.6 along b and 27.3 along c of the calculated Pnma cell"}, "minus_measured": {"static permittivity": 0.9, "static permittivity along a": 2.1, "static permittivity along b": -1.3, "static permittivity along c": 1.8}, "vCPU_hours": 0.52, "longest_run": "Our DFT code, revPBE+D3 DFPT Γ-point phonons, permittivity and Born charges with their ground state (20 atoms, 36 k-points, 144-point k-mesh for the field's response in a reduced basis): 2.0 min on 16 vCPUs (AMD EPYC)"}], "meta-GGAs": [{"method": "r²SCAN", "program": "our DFT code", "structure_from": "r²SCAN", "calculation": "the dielectric response", "values": {"static permittivity": 23.9, "static permittivity along a": 22.0, "static permittivity along b": 24.0, "static permittivity along c": 25.6}, "details": {"static permittivity": "a mean over directions, with 22 along a, 24 along b and 25.6 along c of the calculated Pnma cell"}, "minus_measured": {"static permittivity": -0.7, "static permittivity along a": 0.5, "static permittivity along b": -2.9, "static permittivity along c": 0.1}, "vCPU_hours": 1.6, "longest_run": "Our DFT code, r²SCAN DFPT Γ-point phonons, permittivity and Born charges with their ground state (20 atoms, 36 k-points, 144-point k-mesh for the field's response in a reduced basis): 6.2 min on 16 vCPUs (Intel Xeon)"}, {"method": "r²SCAN", "program": "VASP 6.6.1", "structure_from": "r²SCAN", "calculation": "the dielectric response", "notes": ["VASP calculated the response to a field from finite fields, and the vibrations at Γ from displacements in r²SCAN, for the crystal as our DFT code relaxed it."], "values": {"static permittivity": 24.2, "static permittivity along a": 22.3, "static permittivity along b": 24.3, "static permittivity along c": 26.0}, "details": {"static permittivity": "a mean over directions, with 22.3 along a, 24.3 along b and 26 along c of the calculated Pnma cell"}, "minus_measured": {"static permittivity": -0.4, "static permittivity along a": 0.8, "static permittivity along b": -2.6, "static permittivity along c": 0.5}}, {"method": "r²SCAN+D3", "program": "our DFT code", "structure_from": "r²SCAN+D3", "calculation": "the dielectric response", "values": {"static permittivity": 23.1, "static permittivity along a": 21.4, "static permittivity along b": 23.2, "static permittivity along c": 24.8}, "details": {"static permittivity": "a mean over directions, with 21.4 along a, 23.2 along b and 24.8 along c of the calculated Pnma cell"}, "minus_measured": {"static permittivity": -1.5, "static permittivity along a": -0.1, "static permittivity along b": -3.7, "static permittivity along c": -0.7}, "vCPU_hours": 0.86, "longest_run": "Our DFT code, r²SCAN+D3 DFPT Γ-point phonons, permittivity and Born charges with their ground state (20 atoms, 36 k-points, 144-point k-mesh for the field's response in a reduced basis): 3.2 min on 16 vCPUs (AMD EPYC)"}, {"method": "r²SCAN+D4", "program": "our DFT code", "structure_from": "r²SCAN+D4", "calculation": "the dielectric response", "values": {"static permittivity": 23.4, "static permittivity along a": 21.6, "static permittivity along b": 23.6, "static permittivity along c": 25.0}, "details": {"static permittivity": "a mean over directions, with 21.6 along a, 23.6 along b and 25 along c of the calculated Pnma cell"}, "minus_measured": {"static permittivity": -1.2, "static permittivity along a": 0.1, "static permittivity along b": -3.3, "static permittivity along c": -0.5}, "vCPU_hours": 0.82, "longest_run": "Our DFT code, r²SCAN+D4 finite-difference Γ-point phonons with their ground state (20 atoms, 36 k-points): 1.8 min on 16 vCPUs (AMD EPYC)"}, {"method": "r²SCAN+rVV10", "program": "our DFT code", "structure_from": "r²SCAN+rVV10", "calculation": "the dielectric response", "values": {"static permittivity": 23.0, "static permittivity along a": 21.2, "static permittivity along b": 23.0, "static permittivity along c": 24.6}, "details": {"static permittivity": "a mean over directions, with 21.2 along a, 23 along b and 24.6 along c of the calculated Pnma cell"}, "minus_measured": {"static permittivity": -1.6, "static permittivity along a": -0.3, "static permittivity along b": -3.9, "static permittivity along c": -0.9}, "vCPU_hours": 1.6, "longest_run": "Our DFT code, r²SCAN+rVV10 finite-difference Γ-point phonons with their ground state (20 atoms, 36 k-points): 5.0 min on 16 vCPUs (AMD EPYC)"}], "hybrid functionals": [{"method": "B3LYP", "program": "our DFT code", "structure_from": "B3LYP", "calculation": "the dielectric response", "caution": "Some of these results are doubtful; see the notes after them.", "values": {"static permittivity": 24.7, "static permittivity along a": 22.2, "static permittivity along b": 26.2, "static permittivity along c": 25.7}, "details": {"static permittivity": "a mean over directions, with 22.2 along a, 26.2 along b and 25.7 along c of the calculated Pnma cell"}, "minus_measured": {"static permittivity": 0.1, "static permittivity along a": 0.7, "static permittivity along b": -0.7, "static permittivity along c": 0.2}, "vCPU_hours": 7.2, "longest_run": "Our DFT code, B3LYP DFPT Γ-point phonons with their ground state (20 atoms, 18 k-points): 17 min on 16 vCPUs (Intel Xeon)"}, {"method": "HSE06", "program": "our DFT code", "structure_from": "HSE06", "calculation": "the dielectric response", "caution": "Some of these results are doubtful; see the notes after them.", "values": {"static permittivity": 23.3, "static permittivity along a": 21.0, "static permittivity along b": 24.3, "static permittivity along c": 24.7}, "details": {"static permittivity": "a mean over directions, with 21 along a, 24.3 along b and 24.7 along c of the calculated Pnma cell"}, "minus_measured": {"static permittivity": -1.3, "static permittivity along a": -0.5, "static permittivity along b": -2.6, "static permittivity along c": -0.8}, "vCPU_hours": 6.7, "longest_run": "Our DFT code, HSE06 DFPT Γ-point phonons with their ground state (20 atoms, 18 k-points): 14 min on 16 vCPUs (AMD EPYC)"}, {"method": "HSE06+D3", "program": "our DFT code", "structure_from": "HSE06+D3", "calculation": "the dielectric response", "caution": "Some of these results are doubtful; see the notes after them.", "values": {"static permittivity": 21.3, "static permittivity along a": 19.5, "static permittivity along b": 21.9, "static permittivity along c": 22.5}, "details": {"static permittivity": "a mean over directions, with 19.5 along a, 21.9 along b and 22.5 along c of the calculated Pnma cell"}, "minus_measured": {"static permittivity": -3.3, "static permittivity along a": -2.0, "static permittivity along b": -5.0, "static permittivity along c": -3.0}, "vCPU_hours": 8.2, "longest_run": "Our DFT code, HSE06+D3 DFPT Γ-point phonons with their ground state (20 atoms, 3×3×3 k-mesh): 17 min on 16 vCPUs (AMD EPYC)"}, {"method": "HSEsol", "program": "our DFT code", "structure_from": "HSEsol", "calculation": "the dielectric response", "caution": "Some of these results are doubtful; see the notes after them.", "values": {"static permittivity": 21.8, "static permittivity along a": 19.8, "static permittivity along b": 22.5, "static permittivity along c": 23.1}, "details": {"static permittivity": "a mean over directions, with 19.8 along a, 22.5 along b and 23.1 along c of the calculated Pnma cell"}, "minus_measured": {"static permittivity": -2.8, "static permittivity along a": -1.7, "static permittivity along b": -4.4, "static permittivity along c": -2.4}, "vCPU_hours": 8.2, "longest_run": "Our DFT code, HSEsol DFPT Γ-point phonons with their ground state (20 atoms, 3×3×3 k-mesh): 16 min on 16 vCPUs (AMD EPYC)"}, {"method": "PBE0", "program": "our DFT code", "structure_from": "PBE0", "calculation": "the dielectric response", "caution": "Some of these results are doubtful; see the notes after them.", "values": {"static permittivity": 23.1, "static permittivity along a": 20.9, "static permittivity along b": 24.1, "static permittivity along c": 24.4}, "details": {"static permittivity": "a mean over directions, with 20.9 along a, 24.1 along b and 24.4 along c of the calculated Pnma cell"}, "minus_measured": {"static permittivity": -1.5, "static permittivity along a": -0.6, "static permittivity along b": -2.8, "static permittivity along c": -1.1}, "vCPU_hours": 7.1, "longest_run": "Our DFT code, PBE0 DFPT Γ-point phonons with their ground state (20 atoms, 18 k-points): 16 min on 16 vCPUs (AMD EPYC)"}, {"method": "r²SCAN0", "program": "our DFT code", "structure_from": "r²SCAN0", "calculation": "the dielectric response", "caution": "Some of these results are doubtful; see the notes after them.", "values": {"static permittivity": 21.4, "static permittivity along a": 19.4, "static permittivity along b": 22.1, "static permittivity along c": 22.5}, "details": {"static permittivity": "a mean over directions, with 19.4 along a, 22.1 along b and 22.5 along c of the calculated Pnma cell"}, "minus_measured": {"static permittivity": -3.2, "static permittivity along a": -2.1, "static permittivity along b": -4.8, "static permittivity along c": -3.0}, "vCPU_hours": 8.0, "longest_run": "Our DFT code, r²SCAN0 DFPT Γ-point phonons with their ground state (20 atoms, 3×3×3 k-mesh): 19 min on 16 vCPUs (AMD EPYC)"}, {"method": "r²SCANh", "program": "our DFT code", "structure_from": "r²SCANh", "calculation": "the dielectric response", "caution": "Some of these results are doubtful; see the notes after them.", "values": {"static permittivity": 22.7, "static permittivity along a": 20.8, "static permittivity along b": 23.2, "static permittivity along c": 24.2}, "details": {"static permittivity": "a mean over directions, with 20.8 along a, 23.2 along b and 24.2 along c of the calculated Pnma cell"}, "minus_measured": {"static permittivity": -1.9, "static permittivity along a": -0.7, "static permittivity along b": -3.7, "static permittivity along c": -1.3}, "vCPU_hours": 5.9, "longest_run": "Our DFT code, r²SCANh DFPT Γ-point phonons with their ground state (20 atoms, 18 k-points): 12 min on 16 vCPUs (AMD EPYC)"}]}, "notes_on_the_results": {"notes_on_several_methods": [{"methods": ["B3LYP", "HSE06", "HSE06+D3", "HSEsol", "PBE0", "r²SCAN0", "r²SCANh"], "note": "The field's k-mesh was a little too coarse. So the response is corrected by two thirds of the change that r²SCAN shows from that mesh to a converged one, since HSE06's electronic permittivity changed by about that share in our tests."}]}}